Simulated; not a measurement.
{"formula": "ErAu2", "space_group": "I4/mmm", "property": "cell", "units": {"volume": "Å³ per atom", "a": "Å", "c": "Å"}, "notes": ["The measured volume is a single paper's, mostly at room temperature, and other papers' can differ from it by 1 or 2%.", "A calculated cell leaves out zero-point and thermal expansion, unless its method names them.", "The starting structure is a measured one from the Crystallography Open Database, with 3 atoms in the primitive cell.", "Our PAW files hold the 4f electrons of Er in the core, as those of a trivalent ion, so its 4f moments and levels are left out unless a method treats that shell by name.", "A method without structure_from relaxed the crystal itself. Its time sums all of its runs on this crystal, with any search of magnetic orders. A method with structure_from starts from that ground state, whose runs its time leaves out, and so does one with relaxed_again_from, which then relaxes the crystal by its own method. Runs on elements and free atoms, which many crystals share, are mostly left out too. Machines differ, so like runs' times can differ severalfold. K-points are counted before symmetry."], "measured": [{"quantity": "volume", "value": 19.94, "conditions": "at an unlisted temperature", "source": "Atoji, The Journal of Chemical Physics, 1972; COD 1510393"}, {"quantity": "a", "value": 3.662, "conditions": "at an unlisted temperature", "source": "Atoji, The Journal of Chemical Physics, 1972; COD 1510393"}, {"quantity": "c", "value": 8.92, "conditions": "at an unlisted temperature", "source": "Atoji, The Journal of Chemical Physics, 1972; COD 1510393"}], "calculated": {"learned potentials": [{"method": "MACE-MPA-0 (a learned potential that was trained on PBE), at its own relaxed structure and not DFT's", "program": "UPET 0.3.1; MACE 0.3.16; ASE 3.30", "calculation": "a look by learned potentials", "values": {"volume": 20.91}, "minus_measured": {"volume": 0.97}, "vCPU_hours": 0.12, "longest_run": "The learned potentials MACE-MPA-0, PET-MAD, PET-OMat and PET-OMATPES, relaxation in each (1 atom): 28 s on 4 vCPUs (AMD EPYC)", "time_is_shared_with": ["PET-OMat"]}, {"method": "PET-OMat (a learned potential that was trained on PBE), at its own relaxed structure and not DFT's", "program": "UPET 0.3.1; MACE 0.3.16; ASE 3.30", "calculation": "a look by learned potentials", "values": {"volume": 20.72}, "minus_measured": {"volume": 0.78}, "vCPU_hours": 0.12, "longest_run": "The learned potentials MACE-MPA-0, PET-MAD, PET-OMat and PET-OMATPES, relaxation in each (1 atom): 28 s on 4 vCPUs (AMD EPYC)", "time_is_shared_with": ["MACE-MPA-0"]}], "the local density approximation": [{"method": "LDA", "program": "our DFT code", "values": {"volume": 19.07, "a": 3.611, "c": 8.775}, "minus_measured": {"volume": -0.87, "a": -0.051, "c": -0.145}, "volume_above_measured_percent": -4.4, "vCPU_hours": 0.086, "longest_run": "Our DFT code, LDA relaxation (3 atoms, 3,888 k-points, 5 steps): 39 s on 4 vCPUs (Intel Xeon)"}], "GGAs": [{"method": "AM05", "program": "VASP 6.6.1", "values": {"volume": 19.64, "a": 3.645, "c": 8.872}, "minus_measured": {"volume": -0.3, "a": -0.017, "c": -0.048}, "volume_above_measured_percent": -1.5}, {"method": "BLYP", "program": "our DFT code", "values": {"volume": 22.11, "a": 3.812, "c": 9.13}, "minus_measured": {"volume": 2.17, "a": 0.15, "c": 0.21}, "volume_above_measured_percent": 10.9, "vCPU_hours": 0.1, "longest_run": "Our DFT code, BLYP relaxation (3 atoms, 3,200 k-points, 5 steps): 45 s on 4 vCPUs (Intel Xeon)"}, {"method": "PBE", "program": "VASP 6.6.1", "values": {"volume": 20.74, "a": 3.716, "c": 9.012}, "minus_measured": {"volume": 0.8, "a": 0.054, "c": 0.092}, "volume_above_measured_percent": 4.0}, {"method": "PBE", "program": "our DFT code", "values": {"volume": 20.75, "a": 3.717, "c": 9.01}, "minus_measured": {"volume": 0.81, "a": 0.055, "c": 0.09}, "volume_above_measured_percent": 4.1, "vCPU_hours": 0.08, "longest_run": "Our DFT code, PBE relaxation (3 atoms, 3,888 k-points, 4 steps): 37 s on 4 vCPUs (Intel Xeon)"}, {"method": "PBEsol", "program": "our DFT code", "values": {"volume": 19.67, "a": 3.648, "c": 8.869}, "minus_measured": {"volume": -0.27, "a": -0.014, "c": -0.051}, "volume_above_measured_percent": -1.4, "vCPU_hours": 0.082, "longest_run": "Our DFT code, PBEsol relaxation (3 atoms, 3,888 k-points, 4 steps): 36 s on 4 vCPUs (Intel Xeon)"}, {"method": "PBEsol", "program": "VASP 6.6.1", "values": {"volume": 19.67, "a": 3.648, "c": 8.867}, "minus_measured": {"volume": -0.27, "a": -0.014, "c": -0.053}, "volume_above_measured_percent": -1.3}, {"method": "revPBE", "program": "our DFT code", "values": {"volume": 21.22, "a": 3.746, "c": 9.07}, "minus_measured": {"volume": 1.28, "a": 0.084, "c": 0.15}, "volume_above_measured_percent": 6.4, "vCPU_hours": 0.091, "longest_run": "Our DFT code, revPBE relaxation (3 atoms, 3,888 k-points, 4 steps): 43 s on 4 vCPUs (Intel Xeon)"}, {"method": "RPBE", "program": "our DFT code", "values": {"volume": 21.41, "a": 3.758, "c": 9.095}, "minus_measured": {"volume": 1.47, "a": 0.096, "c": 0.175}, "volume_above_measured_percent": 7.4, "vCPU_hours": 0.089, "longest_run": "Our DFT code, RPBE relaxation (3 atoms, 3,888 k-points, 4 steps): 43 s on 4 vCPUs (Intel Xeon)"}], "GGAs with dispersion forces": [{"method": "BEEF-vdW", "program": "VASP 6.6.1", "values": {"volume": 21.25, "a": 3.74, "c": 9.115}, "minus_measured": {"volume": 1.31, "a": 0.078, "c": 0.195}, "volume_above_measured_percent": 6.6}, {"method": "optB86b-vdW", "program": "VASP 6.6.1", "values": {"volume": 20.14, "a": 3.676, "c": 8.939}, "minus_measured": {"volume": 0.2, "a": 0.014, "c": 0.019}, "volume_above_measured_percent": 1.0}, {"method": "optB88-vdW", "program": "VASP 6.6.1", "values": {"volume": 20.6, "a": 3.708, "c": 8.992}, "minus_measured": {"volume": 0.66, "a": 0.046, "c": 0.072}, "volume_above_measured_percent": 3.3}, {"method": "PBE+D3", "program": "our DFT code", "values": {"volume": 19.93, "a": 3.66, "c": 8.928}, "minus_measured": {"volume": -0.01, "a": -0.002, "c": 0.008}, "volume_above_measured_percent": 0.0, "vCPU_hours": 0.087, "longest_run": "Our DFT code, PBE+D3 relaxation (3 atoms, 3,888 k-points, 4 steps): 38 s on 4 vCPUs (Intel Xeon)"}, {"method": "rev-vdW-DF2", "program": "VASP 6.6.1", "values": {"volume": 20.21, "a": 3.682, "c": 8.945}, "minus_measured": {"volume": 0.27, "a": 0.02, "c": 0.025}, "volume_above_measured_percent": 1.4}, {"method": "revPBE+D3", "program": "our DFT code", "values": {"volume": 19.66, "a": 3.638, "c": 8.914}, "minus_measured": {"volume": -0.28, "a": -0.024, "c": -0.006}, "volume_above_measured_percent": -1.4, "vCPU_hours": 0.086, "longest_run": "Our DFT code, revPBE+D3 relaxation (3 atoms, 3,888 k-points, 4 steps): 39 s on 4 vCPUs (Intel Xeon)"}, {"method": "rVV10", "program": "VASP 6.6.1", "values": {"volume": 21.25, "a": 3.743, "c": 9.104}, "minus_measured": {"volume": 1.31, "a": 0.081, "c": 0.184}, "volume_above_measured_percent": 6.6}, {"method": "vdW-DF-cx", "program": "VASP 6.6.1", "values": {"volume": 19.79, "a": 3.653, "c": 8.898}, "minus_measured": {"volume": -0.15, "a": -0.009, "c": -0.022}, "volume_above_measured_percent": -0.7}, {"method": "vdW-DF2", "program": "VASP 6.6.1", "values": {"volume": 22.95, "a": 3.853, "c": 9.277}, "minus_measured": {"volume": 3.01, "a": 0.191, "c": 0.357}, "volume_above_measured_percent": 15.1}, {"method": "vdW-DF3-opt2", "program": "VASP 6.6.1", "values": {"volume": 20.12, "a": 3.676, "c": 8.932}, "minus_measured": {"volume": 0.18, "a": 0.014, "c": 0.012}, "volume_above_measured_percent": 0.9}], "meta-GGAs": [{"method": "LAK", "program": "VASP 6.6.1", "values": {"volume": 21.58, "a": 3.76, "c": 9.159}, "minus_measured": {"volume": 1.64, "a": 0.098, "c": 0.239}, "volume_above_measured_percent": 8.3}, {"method": "MS2", "program": "VASP 6.6.1", "values": {"volume": 19.61, "a": 3.643, "c": 8.866}, "minus_measured": {"volume": -0.33, "a": -0.019, "c": -0.054}, "volume_above_measured_percent": -1.6}, {"method": "OFR2", "program": "VASP 6.6.1", "values": {"volume": 19.79, "a": 3.658, "c": 8.872}, "minus_measured": {"volume": -0.15, "a": -0.004, "c": -0.048}, "volume_above_measured_percent": -0.7}, {"method": "revTPSS", "program": "VASP 6.6.1", "values": {"volume": 19.72, "a": 3.643, "c": 8.916}, "minus_measured": {"volume": -0.22, "a": -0.019, "c": -0.004}, "volume_above_measured_percent": -1.1}, {"method": "r²SCAN", "program": "our DFT code", "values": {"volume": 20.22, "a": 3.686, "c": 8.933}, "minus_measured": {"volume": 0.28, "a": 0.024, "c": 0.013}, "volume_above_measured_percent": 1.4}, {"method": "r²SCAN", "program": "VASP 6.6.1", "values": {"volume": 20.23, "a": 3.686, "c": 8.932}, "minus_measured": {"volume": 0.29, "a": 0.024, "c": 0.012}, "volume_above_measured_percent": 1.5}, {"method": "r²SCAN+D3", "program": "our DFT code", "values": {"volume": 19.86, "a": 3.659, "c": 8.898}, "minus_measured": {"volume": -0.08, "a": -0.003, "c": -0.022}, "volume_above_measured_percent": -0.4, "vCPU_hours": 0.079, "longest_run": "Our DFT code, r²SCAN+D3 single point with band energies (3 atoms, 864 k-points, bands at 336 k-points): 13 s on 4 vCPUs (Intel Xeon)"}, {"method": "r²SCAN+D4", "program": "our DFT code", "values": {"volume": 20.01, "a": 3.671, "c": 8.911}, "minus_measured": {"volume": 0.07, "a": 0.009, "c": -0.009}, "volume_above_measured_percent": 0.4, "vCPU_hours": 0.083, "longest_run": "Our DFT code, r²SCAN+D4 single point with band energies (3 atoms, 864 k-points, bands at 336 k-points): 13 s on 4 vCPUs (Intel Xeon)"}, {"method": "r²SCAN+rVV10", "program": "our DFT code", "values": {"volume": 19.87, "a": 3.66, "c": 8.9}, "minus_measured": {"volume": -0.07, "a": -0.002, "c": -0.02}, "volume_above_measured_percent": -0.3}, {"method": "SCAN", "program": "VASP 6.6.1", "values": {"volume": 19.73, "a": 3.658, "c": 8.85}, "minus_measured": {"volume": -0.21, "a": -0.004, "c": -0.07}, "volume_above_measured_percent": -1.0}], "hybrid functionals": [{"method": "B3LYP", "program": "our DFT code", "values": {"volume": 21.46, "a": 3.768, "c": 9.068}, "minus_measured": {"volume": 1.52, "a": 0.106, "c": 0.148}, "volume_above_measured_percent": 7.6, "vCPU_hours": 1.0, "longest_run": "Our DFT code, B3LYP relaxation (3 atoms, 432 k-points, 5 steps): 3.4 min on 16 vCPUs (AMD EPYC)"}, {"method": "HSE06", "program": "our DFT code", "values": {"volume": 20.31, "a": 3.688, "c": 8.961}, "minus_measured": {"volume": 0.37, "a": 0.026, "c": 0.041}, "volume_above_measured_percent": 1.9, "vCPU_hours": 0.86, "longest_run": "Our DFT code, HSE06 relaxation (3 atoms, 432 k-points, 4 steps): 2.4 min on 16 vCPUs (Intel Xeon)"}, {"method": "HSE06+D3", "program": "our DFT code", "values": {"volume": 19.23, "a": 3.612, "c": 8.845}, "minus_measured": {"volume": -0.71, "a": -0.05, "c": -0.075}, "volume_above_measured_percent": -3.5, "vCPU_hours": 0.49, "longest_run": "Our DFT code, HSE06+D3 relaxation (3 atoms, 432 k-points, 6 steps): 90 s on 16 vCPUs (AMD EPYC)"}, {"method": "HSEsol", "program": "our DFT code", "values": {"volume": 19.63, "a": 3.644, "c": 8.87}, "minus_measured": {"volume": -0.31, "a": -0.018, "c": -0.05}, "volume_above_measured_percent": -1.5, "vCPU_hours": 0.83, "longest_run": "Our DFT code, HSEsol relaxation (3 atoms, 432 k-points, 5 steps): 2.7 min on 16 vCPUs (Intel Xeon)"}, {"method": "PBE0", "program": "our DFT code", "values": {"volume": 20.32, "a": 3.687, "c": 8.968}, "minus_measured": {"volume": 0.38, "a": 0.025, "c": 0.048}, "volume_above_measured_percent": 1.9, "vCPU_hours": 0.83, "longest_run": "Our DFT code, PBE0 relaxation (3 atoms, 432 k-points, 4 steps): 2.7 min on 16 vCPUs (AMD EPYC)"}, {"method": "r²SCAN0", "program": "our DFT code", "values": {"volume": 20.04, "a": 3.671, "c": 8.923}, "minus_measured": {"volume": 0.1, "a": 0.009, "c": 0.003}, "volume_above_measured_percent": 0.5, "vCPU_hours": 0.69, "longest_run": "Our DFT code, r²SCAN0 relaxation (3 atoms, 432 k-points, 4 steps): 2.1 min on 16 vCPUs (AMD EPYC)"}, {"method": "r²SCANh", "program": "our DFT code", "values": {"volume": 20.12, "a": 3.678, "c": 8.925}, "minus_measured": {"volume": 0.18, "a": 0.016, "c": 0.005}, "volume_above_measured_percent": 0.9, "vCPU_hours": 0.45, "longest_run": "Our DFT code, r²SCANh relaxation (3 atoms, 432 k-points, 4 steps): 75 s on 16 vCPUs (AMD EPYC)"}]}, "without_a_value": [{"methods": ["HSE06 in VASP"], "why": "Our set-up doesn't run it."}, {"methods": ["r²SCAN in ABINIT"], "why": "Our set-up doesn't run it."}, {"methods": ["r²SCAN-L in VASP"], "why": "Our set-up doesn't run it."}]}